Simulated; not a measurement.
{"formula": "CdSe", "space_group": "P6_3mc", "property": "permittivity and refractive index", "units": {}, "notes": ["A static permittivity can change greatly with temperature where a phonon is soft.", "An index that is measured with visible or near-infrared light lies above its long-wavelength limit, and the more so the nearer the light is to the gap.", "The starting structure is a measured one from the Crystallography Open Database, with 4 atoms in the primitive cell.", "A method without structure_from relaxed the crystal itself. Its time sums all of its runs on this crystal, with any search of magnetic orders. A method with structure_from starts from that ground state, whose runs its time leaves out, and so does one with relaxed_again_from, which then relaxes the crystal by its own method. Runs on elements and free atoms, which many crystals share, are mostly left out too. Machines differ, so like runs' times can differ severalfold. K-points are counted before symmetry."], "caution": "Some of these results are doubtful; see the notes after them.", "measured": [{"quantity": "static permittivity along c", "value": 10.16, "conditions": "along c", "source": "quoted by Planelles et al., arXiv:1611.00973, 2016"}, {"quantity": "static permittivity in the basal plane", "value": 9.29, "conditions": "in the basal plane", "source": "quoted by Planelles et al., arXiv:1611.00973, 2016"}, {"quantity": "electronic permittivity along c", "value": 6, "conditions": "along c", "source": "quoted by Mohr and Thomsen, arXiv:0802.3975, 2008"}, {"quantity": "refractive index along c", "value": 2.469, "conditions": "for light of 4,000 nm polarised along c, by minimum deviation in a prism, on a single crystal", "source": "Bond, Journal of Applied Physics, 1965"}, {"quantity": "refractive index in the basal plane", "value": 2.449, "conditions": "for light of 4,000 nm polarised in the basal plane, by minimum deviation in a prism, on a single crystal", "source": "Bond, Journal of Applied Physics, 1965"}], "calculated": {"the local density approximation": [{"method": "LDA", "program": "our DFT code", "structure_from": "LDA", "calculation": "the dielectric response", "qualified_as": {"refractive index along c": "of the electrons alone, at long wavelengths", "refractive index in the basal plane": "of the electrons alone, at long wavelengths"}, "caution": "Some of these results are doubtful; see the notes after them.", "values": {"static permittivity along c": 11.5, "static permittivity in the basal plane": 11.0, "electronic permittivity along c": 8.21, "refractive index along c": 2.86, "refractive index in the basal plane": 2.86}, "minus_measured": {"static permittivity along c": 1.3, "static permittivity in the basal plane": 1.7, "electronic permittivity along c": 2.21, "refractive index along c": 0.39, "refractive index in the basal plane": 0.41}, "vCPU_hours": 0.22, "longest_run": "Our DFT code, LDA DFPT Γ-point phonons, permittivity and Born charges with their ground state (4 atoms, 486 k-points, 3,240-point non-uniform k-mesh for the field's response in a reduced basis): 3.4 min on 4 vCPUs (Intel Xeon)", "notes_on_the_results": {"notes": ["In LDA, whose gaps are usually too narrow, the least direct gap is only 0.46 eV, so the index and the figures that follow from it may be too large."]}}], "GGAs": [{"method": "BLYP", "program": "our DFT code", "structure_from": "BLYP", "calculation": "the dielectric response", "qualified_as": {"refractive index along c": "of the electrons alone, at long wavelengths", "refractive index in the basal plane": "of the electrons alone, at long wavelengths"}, "caution": "Some of these results are doubtful; see the notes after them.", "values": {"static permittivity along c": 13.9, "static permittivity in the basal plane": 13.1, "electronic permittivity along c": 8.66, "refractive index along c": 2.94, "refractive index in the basal plane": 2.94}, "minus_measured": {"static permittivity along c": 3.7, "static permittivity in the basal plane": 3.8, "electronic permittivity along c": 2.66, "refractive index along c": 0.47, "refractive index in the basal plane": 0.49}, "vCPU_hours": 0.18, "longest_run": "Our DFT code, BLYP DFPT Γ-point phonons, permittivity and Born charges with their ground state (4 atoms, 405 k-points, 1,152-point non-uniform k-mesh for the field's response in a reduced basis): 2.6 min on 4 vCPUs (Intel Xeon)", "notes_on_the_results": {"notes": ["In BLYP, whose gaps are usually too narrow, the least direct gap is only 0.32 eV, so the index and the figures that follow from it may be too large."]}}, {"method": "PBE", "program": "our DFT code", "structure_from": "PBE", "calculation": "the dielectric response", "qualified_as": {"refractive index along c": "of the electrons alone, at long wavelengths", "refractive index in the basal plane": "of the electrons alone, at long wavelengths"}, "caution": "Some of these results are doubtful; see the notes after them.", "values": {"static permittivity along c": 12.0, "static permittivity in the basal plane": 11.4, "electronic permittivity along c": 7.79, "refractive index along c": 2.79, "refractive index in the basal plane": 2.78}, "minus_measured": {"static permittivity along c": 1.8, "static permittivity in the basal plane": 2.1, "electronic permittivity along c": 1.79, "refractive index along c": 0.32, "refractive index in the basal plane": 0.33}, "vCPU_hours": 0.22, "longest_run": "Our DFT code, PBE DFPT Γ-point phonons, permittivity and Born charges with their ground state (4 atoms, 486 k-points, 3,240-point non-uniform k-mesh for the field's response in a reduced basis): 3.2 min on 4 vCPUs (Intel Xeon)", "notes_on_the_results": {"notes": ["In PBE, whose gaps are usually too narrow, the least direct gap is only 0.54 eV, so the index and the figures that follow from it may be too large."]}}, {"method": "PBEsol", "program": "our DFT code", "structure_from": "PBEsol", "calculation": "the dielectric response", "qualified_as": {"refractive index along c": "of the electrons alone, at long wavelengths", "refractive index in the basal plane": "of the electrons alone, at long wavelengths"}, "caution": "Some of these results are doubtful; see the notes after them.", "values": {"static permittivity along c": 11.5, "static permittivity in the basal plane": 10.9, "electronic permittivity along c": 7.92, "refractive index along c": 2.81, "refractive index in the basal plane": 2.8}, "minus_measured": {"static permittivity along c": 1.3, "static permittivity in the basal plane": 1.6, "electronic permittivity along c": 1.92, "refractive index along c": 0.34, "refractive index in the basal plane": 0.35}, "vCPU_hours": 0.28, "longest_run": "Our DFT code, PBEsol DFPT Γ-point phonons, permittivity and Born charges with their ground state (4 atoms, 486 k-points, 3,240-point non-uniform k-mesh for the field's response in a reduced basis): 4.1 min on 4 vCPUs (Intel Xeon)", "notes_on_the_results": {"notes": ["In PBEsol, whose gaps are usually too narrow, the least direct gap is only 0.54 eV, so the index and the figures that follow from it may be too large."]}}, {"method": "PBEsol", "program": "our DFT code", "structure_from": "r²SCAN+rVV10", "calculation": "the electrons' response", "qualified_as": {"electronic permittivity along c": "on the structure from r²SCAN+rVV10", "refractive index along c": "on the structure from r²SCAN+rVV10, of the electrons alone, at long wavelengths", "refractive index in the basal plane": "on the structure from r²SCAN+rVV10, of the electrons alone, at long wavelengths"}, "values": {"electronic permittivity along c": 7.97, "refractive index along c": 2.82, "refractive index in the basal plane": 2.81}, "minus_measured": {"electronic permittivity along c": 1.97, "refractive index along c": 0.35, "refractive index in the basal plane": 0.36}, "vCPU_hours": 0.21, "longest_run": "Our DFT code, PBEsol DFPT permittivity and Born charges with their ground state (4 atoms, 245 k-points, 3,240-point non-uniform k-mesh for the field's response in a reduced basis): 3.0 min on 4 vCPUs (Intel Xeon)"}, {"method": "revPBE", "program": "our DFT code", "structure_from": "revPBE", "calculation": "the dielectric response", "qualified_as": {"refractive index along c": "of the electrons alone, at long wavelengths", "refractive index in the basal plane": "of the electrons alone, at long wavelengths"}, "caution": "Some of these results are doubtful; see the notes after them.", "values": {"static permittivity along c": 12.3, "static permittivity in the basal plane": 11.5, "electronic permittivity along c": 7.56, "refractive index along c": 2.75, "refractive index in the basal plane": 2.74}, "minus_measured": {"static permittivity along c": 2.1, "static permittivity in the basal plane": 2.2, "electronic permittivity along c": 1.56, "refractive index along c": 0.28, "refractive index in the basal plane": 0.29}, "vCPU_hours": 0.21, "longest_run": "Our DFT code, revPBE DFPT Γ-point phonons, permittivity and Born charges with their ground state (4 atoms, 405 k-points, 2,560-point non-uniform k-mesh for the field's response in a reduced basis): 3.1 min on 4 vCPUs (Intel Xeon)", "notes_on_the_results": {"notes": ["In revPBE, whose gaps are usually too narrow, the least direct gap is only 0.61 eV, so the index and the figures that follow from it may be too large."]}}, {"method": "RPBE", "program": "our DFT code", "structure_from": "RPBE", "calculation": "the dielectric response", "qualified_as": {"refractive index along c": "of the electrons alone, at long wavelengths", "refractive index in the basal plane": "of the electrons alone, at long wavelengths"}, "caution": "Some of these results are doubtful; see the notes after them.", "values": {"static permittivity along c": 12.4, "static permittivity in the basal plane": 11.6, "electronic permittivity along c": 7.49, "refractive index along c": 2.74, "refractive index in the basal plane": 2.72}, "minus_measured": {"static permittivity along c": 2.2, "static permittivity in the basal plane": 2.3, "electronic permittivity along c": 1.49, "refractive index along c": 0.27, "refractive index in the basal plane": 0.27}, "vCPU_hours": 0.21, "longest_run": "Our DFT code, RPBE DFPT Γ-point phonons, permittivity and Born charges with their ground state (4 atoms, 405 k-points, 1,568-point non-uniform k-mesh for the field's response in a reduced basis): 3.1 min on 4 vCPUs (Intel Xeon)", "notes_on_the_results": {"notes": ["In RPBE, whose gaps are usually too narrow, the least direct gap is only 0.62 eV, so the index and the figures that follow from it may be too large."]}}], "GGAs with dispersion forces": [{"method": "PBE+D3", "program": "our DFT code", "structure_from": "PBE+D3", "calculation": "the dielectric response", "qualified_as": {"refractive index along c": "of the electrons alone, at long wavelengths", "refractive index in the basal plane": "of the electrons alone, at long wavelengths"}, "caution": "Some of these results are doubtful; see the notes after them.", "values": {"static permittivity along c": 11.2, "static permittivity in the basal plane": 10.6, "electronic permittivity along c": 7.58, "refractive index along c": 2.75, "refractive index in the basal plane": 2.74}, "minus_measured": {"static permittivity along c": 1.0, "static permittivity in the basal plane": 1.3, "electronic permittivity along c": 1.58, "refractive index along c": 0.28, "refractive index in the basal plane": 0.29}, "vCPU_hours": 0.21, "longest_run": "Our DFT code, PBE+D3 DFPT Γ-point phonons, permittivity and Born charges with their ground state (4 atoms, 486 k-points, 3,240-point non-uniform k-mesh for the field's response in a reduced basis): 3.2 min on 4 vCPUs (Intel Xeon)", "notes_on_the_results": {"notes": ["In PBE+D3, whose gaps are usually too narrow, the least direct gap is only 0.63 eV, so the index and the figures that follow from it may be too large."]}}, {"method": "revPBE+D3", "program": "our DFT code", "structure_from": "revPBE+D3", "calculation": "the dielectric response", "qualified_as": {"refractive index along c": "of the electrons alone, at long wavelengths", "refractive index in the basal plane": "of the electrons alone, at long wavelengths"}, "caution": "Some of these results are doubtful; see the notes after them.", "values": {"static permittivity along c": 10.6, "static permittivity in the basal plane": 10.1, "electronic permittivity along c": 7.21, "refractive index along c": 2.69, "refractive index in the basal plane": 2.67}, "minus_measured": {"static permittivity along c": 0.4, "static permittivity in the basal plane": 0.8, "electronic permittivity along c": 1.21, "refractive index along c": 0.22, "refractive index in the basal plane": 0.22}, "vCPU_hours": 0.24, "longest_run": "Our DFT code, revPBE+D3 DFPT Γ-point phonons, permittivity and Born charges with their ground state (4 atoms, 486 k-points, 3,240-point non-uniform k-mesh for the field's response in a reduced basis): 3.6 min on 4 vCPUs (Intel Xeon)", "notes_on_the_results": {"notes": ["In revPBE+D3, whose gaps are usually too narrow, the least direct gap is only 0.78 eV, so the index and the figures that follow from it may be too large."]}}], "meta-GGAs": [{"method": "r²SCAN", "program": "our DFT code", "structure_from": "r²SCAN+rVV10", "calculation": "the dielectric response", "qualified_as": {"refractive index along c": "of the electrons alone, at long wavelengths", "refractive index in the basal plane": "of the electrons alone, at long wavelengths"}, "caution": "Some of these results are doubtful; see the notes after them.", "values": {"electronic permittivity along c": 6.42, "refractive index along c": 2.53, "refractive index in the basal plane": 2.52}, "minus_measured": {"electronic permittivity along c": 0.42, "refractive index along c": 0.06, "refractive index in the basal plane": 0.07}, "vCPU_hours": 0.92, "longest_run": "Our DFT code, r²SCAN DFPT permittivity and Born charges with their ground state (4 atoms, 245 k-points, 1,568-point k-mesh for the field's response in a reduced basis): 3.5 min on 4 vCPUs (Intel Xeon)", "time_is_shared_with": ["r²SCAN+rVV10"], "notes_on_the_results": {"notes": ["In r²SCAN, whose gaps are usually too narrow, the least direct gap is only 1.09 eV, so the index and the figures that follow from it may be too large."]}}, {"method": "r²SCAN", "program": "our DFT code", "structure_from": "r²SCAN", "calculation": "the dielectric response", "qualified_as": {"refractive index along c": "of the electrons alone, at long wavelengths", "refractive index in the basal plane": "of the electrons alone, at long wavelengths"}, "caution": "Some of these results are doubtful; see the notes after them.", "values": {"static permittivity along c": 10.2, "static permittivity in the basal plane": 9.64, "electronic permittivity along c": 6.45, "refractive index along c": 2.54, "refractive index in the basal plane": 2.52}, "minus_measured": {"static permittivity along c": 0.0, "static permittivity in the basal plane": 0.35, "electronic permittivity along c": 0.45, "refractive index along c": 0.07, "refractive index in the basal plane": 0.07}, "vCPU_hours": 0.3, "longest_run": "Our DFT code, r²SCAN DFPT Γ-point phonons, permittivity and Born charges with their ground state (4 atoms, 245 k-points, 1,568-point k-mesh for the field's response in a reduced basis): 4.6 min on 4 vCPUs (Intel Xeon)", "notes_on_the_results": {"notes": ["In r²SCAN, whose gaps are usually too narrow, the least direct gap is only 1.10 eV, so the index and the figures that follow from it may be too large."]}}, {"method": "r²SCAN", "program": "our DFT code", "structure_from": "r²SCAN+D4", "calculation": "the dielectric response", "qualified_as": {"refractive index along c": "of the electrons alone, at long wavelengths", "refractive index in the basal plane": "of the electrons alone, at long wavelengths"}, "caution": "Some of these results are doubtful; see the notes after them.", "values": {"electronic permittivity along c": 6.42, "refractive index along c": 2.53, "refractive index in the basal plane": 2.52}, "minus_measured": {"electronic permittivity along c": 0.42, "refractive index along c": 0.06, "refractive index in the basal plane": 0.07}, "vCPU_hours": 0.33, "longest_run": "Our DFT code, r²SCAN DFPT permittivity and Born charges with their ground state (4 atoms, 245 k-points, 1,568-point k-mesh for the field's response in a reduced basis): 4.3 min on 4 vCPUs (Intel Xeon)", "time_is_shared_with": ["r²SCAN+D4"], "notes_on_the_results": {"notes": ["In r²SCAN, whose gaps are usually too narrow, the least direct gap is only 1.13 eV, so the index and the figures that follow from it may be too large."]}}, {"method": "r²SCAN with spin–orbit coupling", "program": "our DFT code", "structure_from": "r²SCAN+rVV10", "calculation": "an absorption spectrum with spin–orbit coupling", "qualified_as": {"electronic permittivity": "by independent particles and with the shift to HSE06's gap; a mean over directions", "refractive index": "by independent particles and with the shift to HSE06's gap, at long wavelengths; a mean over directions"}, "values": {"electronic permittivity": 6.06, "refractive index": 2.46}, "vCPU_hours": 12, "longest_run": "Our DFT code, r²SCAN+SOC single point with independent-particle optics (4 atoms, 196 k-points, 42,336-point k-mesh for the optics, 42 empty bands): 20 min on 32 vCPUs (Intel Xeon)"}, {"method": "r²SCAN+D3", "program": "our DFT code", "structure_from": "r²SCAN+D3", "calculation": "the dielectric response", "qualified_as": {"refractive index along c": "of the electrons alone, at long wavelengths", "refractive index in the basal plane": "of the electrons alone, at long wavelengths"}, "caution": "Some of these results are doubtful; see the notes after them.", "values": {"static permittivity along c": 9.94, "static permittivity in the basal plane": 9.41, "electronic permittivity along c": 6.42, "refractive index along c": 2.53, "refractive index in the basal plane": 2.52}, "minus_measured": {"static permittivity along c": -0.22, "static permittivity in the basal plane": 0.12, "electronic permittivity along c": 0.42, "refractive index along c": 0.06, "refractive index in the basal plane": 0.07}, "vCPU_hours": 0.41, "longest_run": "Our DFT code, r²SCAN+D3 DFPT Γ-point phonons, permittivity and Born charges with their ground state (4 atoms, 245 k-points, 1,568-point k-mesh for the field's response in a reduced basis): 6.2 min on 4 vCPUs (Intel Xeon)", "notes_on_the_results": {"notes": ["In r²SCAN+D3, whose gaps are usually too narrow, the least direct gap is only 1.14 eV, so the index and the figures that follow from it may be too large."]}}, {"method": "r²SCAN+D4", "program": "our DFT code", "structure_from": "r²SCAN+D4", "calculation": "the dielectric response", "caution": "Some of these results are doubtful; see the notes after them.", "values": {"static permittivity along c": 10.0, "static permittivity in the basal plane": 9.47}, "minus_measured": {"static permittivity along c": -0.2, "static permittivity in the basal plane": 0.18}, "vCPU_hours": 0.33, "longest_run": "Our DFT code, r²SCAN DFPT permittivity and Born charges with their ground state (4 atoms, 245 k-points, 1,568-point k-mesh for the field's response in a reduced basis): 4.3 min on 4 vCPUs (Intel Xeon)", "time_is_shared_with": ["r²SCAN"], "notes_on_the_results": {"notes": ["In r²SCAN, whose gaps are usually too narrow, the least direct gap is only 1.13 eV, so the index and the figures that follow from it may be too large."]}}, {"method": "r²SCAN+rVV10", "program": "our DFT code", "structure_from": "r²SCAN+rVV10", "calculation": "the dielectric response", "caution": "Some of these results are doubtful; see the notes after them.", "values": {"static permittivity along c": 9.94, "static permittivity in the basal plane": 9.41}, "minus_measured": {"static permittivity along c": -0.22, "static permittivity in the basal plane": 0.12}, "vCPU_hours": 0.92, "longest_run": "Our DFT code, r²SCAN DFPT permittivity and Born charges with their ground state (4 atoms, 245 k-points, 1,568-point k-mesh for the field's response in a reduced basis): 3.5 min on 4 vCPUs (Intel Xeon)", "time_is_shared_with": ["r²SCAN"], "notes_on_the_results": {"notes": ["In r²SCAN, whose gaps are usually too narrow, the least direct gap is only 1.09 eV, so the index and the figures that follow from it may be too large."]}}, {"method": "r²SCAN+rVV10", "program": "VASP 6.6.1", "structure_from": "r²SCAN+rVV10", "calculation": "the dielectric response", "qualified_as": {"refractive index along c": "of the electrons alone, at long wavelengths", "refractive index in the basal plane": "of the electrons alone, at long wavelengths"}, "notes": ["VASP calculated the response to a field from finite fields, and the vibrations at Γ from displacements in r²SCAN+rVV10, for the crystal as our DFT code relaxed it."], "values": {"static permittivity along c": 10.1, "static permittivity in the basal plane": 9.45, "electronic permittivity along c": 6.53, "refractive index along c": 2.56, "refractive index in the basal plane": 2.52}, "minus_measured": {"static permittivity along c": -0.1, "static permittivity in the basal plane": 0.16, "electronic permittivity along c": 0.53, "refractive index along c": 0.09, "refractive index in the basal plane": 0.07}}, {"method": "r²SCAN+rVV10 with independent particles and r²SCAN+rVV10's gap", "program": "our DFT code", "structure_from": "r²SCAN+rVV10", "calculation": "an absorption spectrum", "qualified_as": {"electronic permittivity": "a mean over directions", "refractive index": "at long wavelengths; a mean over directions"}, "values": {"electronic permittivity": 6.63, "refractive index": 2.58}, "vCPU_hours": 0.12, "longest_run": "Our DFT code, r²SCAN+rVV10 single point with independent-particle optics (4 atoms, 196 k-points, 21 empty bands): 1.8 min on 4 vCPUs (Intel Xeon)"}], "hybrid functionals": [{"method": "B3LYP", "program": "our DFT code", "structure_from": "B3LYP", "calculation": "the dielectric response", "qualified_as": {"refractive index along c": "of the electrons alone, at long wavelengths", "refractive index in the basal plane": "of the electrons alone, at long wavelengths"}, "caution": "Some of these results are doubtful; see the notes after them.", "values": {"static permittivity along c": 10.8, "static permittivity in the basal plane": 10.1, "electronic permittivity along c": 6.34, "refractive index along c": 2.52, "refractive index in the basal plane": 2.5}, "minus_measured": {"static permittivity along c": 0.6, "static permittivity in the basal plane": 0.8, "electronic permittivity along c": 0.34, "refractive index along c": 0.05, "refractive index in the basal plane": 0.05}, "vCPU_hours": 2.5, "longest_run": "Our DFT code, r²SCAN DFPT permittivity and Born charges with their ground state (4 atoms, 245 k-points, 1,568-point non-uniform k-mesh for the field's response in a reduced basis): 3.4 min on 4 vCPUs (AMD EPYC)"}, {"method": "HSE06", "program": "our DFT code", "structure_from": "HSE06", "calculation": "the dielectric response", "qualified_as": {"refractive index along c": "of the electrons alone, at long wavelengths", "refractive index in the basal plane": "of the electrons alone, at long wavelengths"}, "values": {"static permittivity along c": 9.8, "static permittivity in the basal plane": 9.24, "electronic permittivity along c": 6.04, "refractive index along c": 2.46, "refractive index in the basal plane": 2.44}, "minus_measured": {"static permittivity along c": -0.36, "static permittivity in the basal plane": -0.05, "electronic permittivity along c": 0.04, "refractive index along c": -0.01, "refractive index in the basal plane": -0.01}, "vCPU_hours": 4.0, "longest_run": "Our DFT code, HSE06 DFPT permittivity and Born charges with their ground state (4 atoms, 75 k-points, 600-point k-mesh for the field's response in a reduced basis, 18-point k-mesh for the exact exchange in that response): 7.5 min on 16 vCPUs (Intel Xeon)"}, {"method": "HSE06", "program": "our DFT code", "structure_from": "r²SCAN+rVV10", "calculation": "the electrons' response", "qualified_as": {"electronic permittivity along c": "on the structure from r²SCAN+rVV10", "refractive index along c": "on the structure from r²SCAN+rVV10, of the electrons alone, at long wavelengths", "refractive index in the basal plane": "on the structure from r²SCAN+rVV10, of the electrons alone, at long wavelengths"}, "values": {"electronic permittivity along c": 6.02, "refractive index along c": 2.45, "refractive index in the basal plane": 2.44}, "minus_measured": {"electronic permittivity along c": 0.02, "refractive index along c": -0.02, "refractive index in the basal plane": -0.01}, "vCPU_hours": 1.0, "longest_run": "Our DFT code, HSE06 DFPT permittivity and Born charges with their ground state (4 atoms, 75 k-points, 600-point k-mesh for the field's response in a reduced basis, 18-point k-mesh for the exact exchange in that response): 3.7 min on 16 vCPUs (Intel Xeon)"}, {"method": "HSE06+D3", "program": "our DFT code", "structure_from": "HSE06+D3", "calculation": "the dielectric response", "qualified_as": {"refractive index along c": "of the electrons alone, at long wavelengths", "refractive index in the basal plane": "of the electrons alone, at long wavelengths"}, "notes": ["The force constants come from a coarser k-mesh than usual, and are corrected by the change that r²SCAN shows between the two."], "values": {"static permittivity along c": 9.16, "static permittivity in the basal plane": 8.68, "electronic permittivity along c": 6.01, "refractive index along c": 2.45, "refractive index in the basal plane": 2.43}, "minus_measured": {"static permittivity along c": -1.0, "static permittivity in the basal plane": -0.61, "electronic permittivity along c": 0.01, "refractive index along c": -0.02, "refractive index in the basal plane": -0.02}, "vCPU_hours": 4.1, "longest_run": "Our DFT code, HSE06+D3 DFPT Γ-point phonons with their ground state (4 atoms, 196 k-points): 5.0 min on 32 vCPUs (Intel Xeon)"}, {"method": "HSEsol", "program": "our DFT code", "structure_from": "HSEsol", "calculation": "the dielectric response", "qualified_as": {"refractive index along c": "of the electrons alone, at long wavelengths", "refractive index in the basal plane": "of the electrons alone, at long wavelengths"}, "values": {"static permittivity along c": 9.56, "static permittivity in the basal plane": 9.03, "electronic permittivity along c": 6.2, "refractive index along c": 2.49, "refractive index in the basal plane": 2.47}, "minus_measured": {"static permittivity along c": -0.6, "static permittivity in the basal plane": -0.26, "electronic permittivity along c": 0.2, "refractive index along c": 0.02, "refractive index in the basal plane": 0.02}, "vCPU_hours": 3.9, "longest_run": "Our DFT code, HSEsol DFPT permittivity and Born charges with their ground state (4 atoms, 100 k-points, 600-point non-uniform k-mesh for the field's response in a reduced basis, 18-point k-mesh for the exact exchange in that response): 8.0 min on 16 vCPUs (Intel Xeon)"}, {"method": "PBE0", "program": "our DFT code", "structure_from": "PBE0", "calculation": "the dielectric response", "qualified_as": {"refractive index along c": "of the electrons alone, at long wavelengths", "refractive index in the basal plane": "of the electrons alone, at long wavelengths"}, "caution": "Some of these results are doubtful; see the notes after them.", "values": {"static permittivity along c": 9.7, "static permittivity in the basal plane": 9.16, "electronic permittivity along c": 5.97, "refractive index along c": 2.44, "refractive index in the basal plane": 2.43}, "minus_measured": {"static permittivity along c": -0.46, "static permittivity in the basal plane": -0.13, "electronic permittivity along c": -0.03, "refractive index along c": -0.03, "refractive index in the basal plane": -0.02}, "vCPU_hours": 3.7, "longest_run": "Our DFT code, PBE0 DFPT Γ-point phonons with their ground state (4 atoms, 245 k-points): 5.6 min on 32 vCPUs (Intel Xeon)"}, {"method": "r²SCAN+rVV10 with independent particles and HSE06's gap", "program": "our DFT code", "structure_from": "r²SCAN+rVV10", "calculation": "an absorption spectrum", "qualified_as": {"electronic permittivity": "a mean over directions", "refractive index": "at long wavelengths; a mean over directions"}, "values": {"electronic permittivity": 6.08, "refractive index": 2.47}, "vCPU_hours": 0.25, "longest_run": "Our DFT code, r²SCAN+rVV10 single point with independent-particle optics (4 atoms, 196 k-points, 21 empty bands): 2.6 min on 4 vCPUs (Intel Xeon)"}, {"method": "r²SCAN0", "program": "our DFT code", "structure_from": "r²SCAN0", "calculation": "the dielectric response", "qualified_as": {"refractive index along c": "of the electrons alone, at long wavelengths", "refractive index in the basal plane": "of the electrons alone, at long wavelengths"}, "caution": "Some of these results are doubtful; see the notes after them.", "values": {"static permittivity along c": 9.22, "static permittivity in the basal plane": 8.73, "electronic permittivity along c": 5.65, "refractive index along c": 2.38, "refractive index in the basal plane": 2.36}, "minus_measured": {"static permittivity along c": -0.94, "static permittivity in the basal plane": -0.56, "electronic permittivity along c": -0.35, "refractive index along c": -0.09, "refractive index in the basal plane": -0.09}, "vCPU_hours": 2.1, "longest_run": "Our DFT code, r²SCAN DFPT permittivity and Born charges with their ground state (4 atoms, 245 k-points, 1,568-point k-mesh for the field's response in a reduced basis, 5,808-point k-mesh for the sum of the electric susceptibility): 3.3 min on 4 vCPUs (AMD EPYC)"}, {"method": "r²SCANh", "program": "our DFT code", "structure_from": "r²SCANh", "calculation": "the dielectric response", "qualified_as": {"refractive index along c": "of the electrons alone, at long wavelengths", "refractive index in the basal plane": "of the electrons alone, at long wavelengths"}, "caution": "Some of these results are doubtful; see the notes after them.", "values": {"static permittivity along c": 9.71, "static permittivity in the basal plane": 9.17, "electronic permittivity along c": 6.04, "refractive index along c": 2.46, "refractive index in the basal plane": 2.44}, "minus_measured": {"static permittivity along c": -0.45, "static permittivity in the basal plane": -0.12, "electronic permittivity along c": 0.04, "refractive index along c": -0.01, "refractive index in the basal plane": -0.01}, "vCPU_hours": 2.7, "longest_run": "Our DFT code, r²SCANh DFPT permittivity and Born charges with their ground state (4 atoms, 75 k-points): 4.0 min on 16 vCPUs (Intel Xeon)"}], "GW and the Bethe–Salpeter equation": [{"method": "r²SCAN+rVV10 with independent particles and G₀W₀'s gap", "program": "our DFT code", "structure_from": "r²SCAN+rVV10", "calculation": "an absorption spectrum", "qualified_as": {"electronic permittivity": "a mean over directions", "refractive index": "at long wavelengths; a mean over directions"}, "notes": ["A shift to G₀W₀'s gap, with no excitons to draw the absorption back down, tends to make the index and its dispersion too low, most where the gap is wide."], "values": {"electronic permittivity": 5.87, "refractive index": 2.42}, "vCPU_hours": 3.5, "longest_run": "Our DFT code, G₀W₀@r²SCAN quasiparticle energies with their ground state (4 atoms, 2×2×2 k-mesh, 2,101 bands, 400 eV screening cutoff): 8.2 min on 16 vCPUs (Intel Xeon)"}]}, "notes_on_the_results": {"notes_on_several_methods": [{"methods": ["LDA", "BLYP", "PBE", "PBEsol in our DFT code, on the structure from PBEsol", "revPBE", "RPBE", "PBE+D3", "revPBE+D3", "r²SCAN in our DFT code, on the structure from r²SCAN", "r²SCAN+D3"], "note": "The k-mesh may be coarse for the vibrations. It wasn't refined further, since a small error in their forces would change the static permittivity by under 4%."}, {"methods": ["B3LYP", "PBE0", "r²SCAN0", "r²SCANh"], "note": "The field's k-mesh was a little too coarse. So the response is corrected by two thirds of the change that r²SCAN shows from that mesh to a converged one, since HSE06's electronic permittivity changed by about that share in our tests."}]}}